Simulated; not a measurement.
{"formula": "AgGaTe2", "space_group": "I-42d", "property": "stiffness", "units": {"bulk modulus": "GPa"}, "notes": ["Crystals usually soften as they warm, so a modulus that is measured at room temperature tends to lie below the true one at 0 K.", "The starting structure is a measured one from the Crystallography Open Database, with 8 atoms in the primitive cell.", "A method without structure_from relaxed the crystal itself. Its time sums all of its runs on this crystal, with any search of magnetic orders. A method with structure_from starts from that ground state, whose runs its time leaves out, and so does one with relaxed_again_from, which then relaxes the crystal by its own method. Runs on elements and free atoms, which many crystals share, are mostly left out too. Machines differ, so like runs' times can differ severalfold. K-points are counted before symmetry."], "measured": [{"quantity": "bulk modulus", "value": 41.2, "conditions": "by x-ray diffraction under pressure, on a powder", "source": "Kotmool, thesis, 2008"}], "calculated": {"hybrid functionals": [{"method": "B3LYP", "program": "dft", "structure_from": "B3LYP", "calculation": "small strains in a hybrid", "notes": ["The DFT code strained the relaxed crystal in B3LYP. Its stresses are corrected for a coarse k-mesh by runs of r²SCAN."], "values": {"bulk modulus": 37.6}, "minus_measured": {"bulk modulus": -3.6}, "vCPU_hours": 4.1, "longest_run": "B3LYP relaxation in a fixed cell for the elastic constants (8 atoms, 32 k-points, 2 steps): 3.2 min on 16 vCPUs (Intel Xeon)"}, {"method": "HSE06", "program": "dft", "structure_from": "HSE06", "calculation": "small strains in HSE06", "notes": ["The DFT code strained the relaxed crystal in HSE06. Its stresses are corrected for a coarse k-mesh by runs of r²SCAN."], "values": {"bulk modulus": 44.3}, "minus_measured": {"bulk modulus": 3.1}, "vCPU_hours": 4.3, "longest_run": "HSE06 relaxation in a fixed cell for the elastic constants (8 atoms, 32 k-points, 3 steps): 4.4 min on 16 vCPUs (Intel Xeon)"}, {"method": "HSE06+D3", "program": "dft", "structure_from": "HSE06+D3", "calculation": "small strains in HSE06", "notes": ["The DFT code strained the relaxed crystal in HSE06+D3. Its stresses are corrected for a coarse k-mesh by runs of r²SCAN+rVV10."], "values": {"bulk modulus": 52.8}, "minus_measured": {"bulk modulus": 11.6}, "vCPU_hours": 4.3, "longest_run": "HSE06+D3 relaxation in a fixed cell for the elastic constants (8 atoms, 32 k-points, 4 steps): 3.7 min on 16 vCPUs (AMD EPYC)"}, {"method": "HSEsol", "program": "dft", "structure_from": "HSEsol", "calculation": "small strains in a hybrid", "notes": ["The DFT code strained the relaxed crystal in HSEsol. Its stresses are corrected for a coarse k-mesh by runs of r²SCAN."], "values": {"bulk modulus": 50.4}, "minus_measured": {"bulk modulus": 9.2}, "vCPU_hours": 5.2, "longest_run": "HSEsol relaxation in a fixed cell for the elastic constants (8 atoms, 32 k-points, 4 steps): 6.5 min on 16 vCPUs (AMD EPYC)"}, {"method": "PBE0", "program": "dft", "structure_from": "PBE0", "calculation": "small strains in a hybrid", "notes": ["The DFT code strained the relaxed crystal in PBE0. Its stresses are corrected for a coarse k-mesh by runs of r²SCAN."], "values": {"bulk modulus": 45.1}, "minus_measured": {"bulk modulus": 3.9}, "vCPU_hours": 4.7, "longest_run": "PBE0 relaxation in a fixed cell for the elastic constants (8 atoms, 32 k-points, 3 steps): 4.8 min on 16 vCPUs (AMD EPYC)"}, {"method": "r²SCAN0", "program": "dft", "structure_from": "r²SCAN0", "calculation": "small strains in a hybrid", "notes": ["The DFT code strained the relaxed crystal in r²SCAN0. Its stresses are corrected for a coarse k-mesh by runs of r²SCAN."], "values": {"bulk modulus": 47.9}, "minus_measured": {"bulk modulus": 6.7}, "vCPU_hours": 4.7, "longest_run": "r²SCAN0 relaxation in a fixed cell for the elastic constants (8 atoms, 32 k-points, 4 steps): 3.8 min on 16 vCPUs (Intel Xeon)"}, {"method": "r²SCANh", "program": "dft", "structure_from": "r²SCANh", "calculation": "small strains in a hybrid", "notes": ["The DFT code strained the relaxed crystal in r²SCANh. Its stresses are corrected for a coarse k-mesh by runs of r²SCAN."], "values": {"bulk modulus": 47.0}, "minus_measured": {"bulk modulus": 5.8}, "vCPU_hours": 4.2, "longest_run": "r²SCANh relaxation in a fixed cell for the elastic constants (8 atoms, 32 k-points, 3 steps): 4.2 min on 16 vCPUs (AMD EPYC)"}]}}